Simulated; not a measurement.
{"formula": "Cd4P2I3", "space_group": "Pbca", "property": "cell", "units": {"volume": "Å³ per atom", "a": "Å", "b": "Å", "c": "Å"}, "notes": ["The measured volume is a single paper's, mostly at room temperature, and other papers' can differ from it by 1 or 2%.", "A calculated cell leaves out zero-point and thermal expansion, unless its method names them.", "The starting structure is a measured one from the Crystallography Open Database, with 72 atoms in the primitive cell.", "A method without structure_from relaxed the crystal itself. Its time sums all of its runs on this crystal, with any search of magnetic orders. A method with structure_from starts from that ground state, whose runs its time leaves out, and so does one with relaxed_again_from, which then relaxes the crystal by its own method. Runs on elements and free atoms, which many crystals share, are mostly left out too. Machines differ, so like runs' times can differ severalfold. K-points are counted before symmetry."], "measured": [{"quantity": "volume", "value": 28.83, "conditions": "at an unlisted temperature", "source": "Rebbah et al., Acta Crystallographica B, 1980; COD 1001135"}, {"quantity": "a", "value": 12.654, "conditions": "at an unlisted temperature", "source": "Rebbah et al., Acta Crystallographica B, 1980; COD 1001135"}, {"quantity": "b", "value": 12.89, "conditions": "at an unlisted temperature", "source": "Rebbah et al., Acta Crystallographica B, 1980; COD 1001135"}, {"quantity": "c", "value": 12.725, "conditions": "at an unlisted temperature", "source": "Rebbah et al., Acta Crystallographica B, 1980; COD 1001135"}], "calculated": {"the local density approximation": [{"method": "LDA", "program": "our DFT code", "values": {"volume": 27.19, "a": 12.315, "b": 12.791, "c": 12.429}, "minus_measured": {"volume": -1.64, "a": -0.339, "b": -0.099, "c": -0.296}, "volume_above_measured_percent": -5.7, "vCPU_hours": 3.3, "longest_run": "Our DFT code, LDA single point with band energies (72 atoms, 8 k-points, bands at 40 k-points): 3.2 min on 16 vCPUs (Intel Xeon)"}], "GGAs": [{"method": "AM05", "program": "VASP 6.6.1", "values": {"volume": 28.79, "a": 12.536, "b": 13.045, "c": 12.674}, "minus_measured": {"volume": -0.04, "a": -0.118, "b": 0.155, "c": -0.051}, "volume_above_measured_percent": -0.1}, {"method": "BLYP", "program": "our DFT code", "values": {"volume": 32.92, "a": 13.14, "b": 13.584, "c": 13.279}, "minus_measured": {"volume": 4.09, "a": 0.486, "b": 0.694, "c": 0.554}, "volume_above_measured_percent": 14.2, "vCPU_hours": 2.8, "longest_run": "Our DFT code, BLYP single point (72 atoms, 3×3×3 k-mesh): 2.4 min on 16 vCPUs (Intel Xeon)"}, {"method": "PBE", "program": "VASP 6.6.1", "values": {"volume": 30.24, "a": 12.781, "b": 13.213, "c": 12.894}, "minus_measured": {"volume": 1.41, "a": 0.127, "b": 0.323, "c": 0.169}, "volume_above_measured_percent": 4.9}, {"method": "PBE", "program": "our DFT code", "values": {"volume": 30.3, "a": 12.787, "b": 13.229, "c": 12.897}, "minus_measured": {"volume": 1.47, "a": 0.133, "b": 0.339, "c": 0.172}, "volume_above_measured_percent": 5.1, "vCPU_hours": 5.4, "longest_run": "Our DFT code, PBE single point with band energies (72 atoms, 4 k-points, bands at 40 k-points): 4.8 min on 16 vCPUs (AMD EPYC)"}, {"method": "PBEsol", "program": "our DFT code", "values": {"volume": 28.28, "a": 12.485, "b": 12.946, "c": 12.599}, "minus_measured": {"volume": -0.55, "a": -0.169, "b": 0.056, "c": -0.126}, "volume_above_measured_percent": -1.9, "vCPU_hours": 4.1, "longest_run": "Our DFT code, PBEsol single point with band energies (72 atoms, 8 k-points, bands at 19 k-points): 5.4 min on 16 vCPUs (Intel Xeon)"}, {"method": "PBEsol", "program": "VASP 6.6.1", "values": {"volume": 28.23, "a": 12.485, "b": 12.926, "c": 12.593}, "minus_measured": {"volume": -0.6, "a": -0.169, "b": 0.036, "c": -0.132}, "volume_above_measured_percent": -2.1}, {"method": "revPBE", "program": "our DFT code", "values": {"volume": 31.62, "a": 12.946, "b": 13.438, "c": 13.088}, "minus_measured": {"volume": 2.79, "a": 0.292, "b": 0.548, "c": 0.363}, "volume_above_measured_percent": 9.7, "vCPU_hours": 2.9, "longest_run": "Our DFT code, revPBE single point with band energies (72 atoms, 4 k-points, bands at 42 k-points): 3.5 min on 16 vCPUs (Intel Xeon)"}, {"method": "RPBE", "program": "our DFT code", "values": {"volume": 32.14, "a": 13.012, "b": 13.515, "c": 13.158}, "minus_measured": {"volume": 3.31, "a": 0.358, "b": 0.625, "c": 0.433}, "volume_above_measured_percent": 11.5, "vCPU_hours": 5.9, "longest_run": "Our DFT code, RPBE single point with band energies (72 atoms, 4 k-points, bands at 42 k-points): 9.0 min on 16 vCPUs (AMD EPYC)"}], "GGAs with dispersion forces": [{"method": "BEEF-vdW", "program": "VASP 6.6.1", "values": {"volume": 30.93, "a": 12.919, "b": 13.246, "c": 13.016}, "minus_measured": {"volume": 2.1, "a": 0.265, "b": 0.356, "c": 0.291}, "volume_above_measured_percent": 7.3}, {"method": "optB86b-vdW", "program": "VASP 6.6.1", "values": {"volume": 28.94, "a": 12.63, "b": 12.967, "c": 12.724}, "minus_measured": {"volume": 0.11, "a": -0.024, "b": 0.077, "c": -0.001}, "volume_above_measured_percent": 0.4}, {"method": "optB88-vdW", "program": "VASP 6.6.1", "values": {"volume": 29.61, "a": 12.736, "b": 13.049, "c": 12.826}, "minus_measured": {"volume": 0.78, "a": 0.082, "b": 0.159, "c": 0.101}, "volume_above_measured_percent": 2.7}, {"method": "PBE+D3", "program": "our DFT code", "values": {"volume": 28.59, "a": 12.581, "b": 12.918, "c": 12.665}, "minus_measured": {"volume": -0.24, "a": -0.073, "b": 0.028, "c": -0.06}, "volume_above_measured_percent": -0.8, "vCPU_hours": 2.1, "longest_run": "Our DFT code, PBE+D3 single point with band energies (72 atoms, 4 k-points, bands at 39 k-points): 2.7 min on 16 vCPUs (Intel Xeon)"}, {"method": "rev-vdW-DF2", "program": "VASP 6.6.1", "values": {"volume": 29.08, "a": 12.65, "b": 12.989, "c": 12.745}, "minus_measured": {"volume": 0.25, "a": -0.004, "b": 0.099, "c": 0.02}, "volume_above_measured_percent": 0.9}, {"method": "revPBE+D3", "program": "our DFT code", "values": {"volume": 28.12, "a": 12.537, "b": 12.804, "c": 12.61}, "minus_measured": {"volume": -0.71, "a": -0.117, "b": -0.086, "c": -0.115}, "volume_above_measured_percent": -2.5, "vCPU_hours": 3.2, "longest_run": "Our DFT code, revPBE+D3 single point with band energies (72 atoms, 8 k-points, bands at 39 k-points): 5.4 min on 16 vCPUs (Intel Xeon)"}, {"method": "rVV10", "program": "VASP 6.6.1", "values": {"volume": 30.1, "a": 12.825, "b": 13.101, "c": 12.896}, "minus_measured": {"volume": 1.27, "a": 0.171, "b": 0.211, "c": 0.171}, "volume_above_measured_percent": 4.4}, {"method": "vdW-DF-cx", "program": "VASP 6.6.1", "values": {"volume": 28.39, "a": 12.54, "b": 12.899, "c": 12.64}, "minus_measured": {"volume": -0.44, "a": -0.114, "b": 0.009, "c": -0.085}, "volume_above_measured_percent": -1.5}, {"method": "vdW-DF2", "program": "VASP 6.6.1", "values": {"volume": 32.9, "a": 13.238, "b": 13.46, "c": 13.293}, "minus_measured": {"volume": 4.07, "a": 0.584, "b": 0.57, "c": 0.568}, "volume_above_measured_percent": 14.1}, {"method": "vdW-DF3-opt2", "program": "VASP 6.6.1", "values": {"volume": 28.84, "a": 12.611, "b": 12.956, "c": 12.708}, "minus_measured": {"volume": 0.01, "a": -0.043, "b": 0.066, "c": -0.017}, "volume_above_measured_percent": 0.0}], "meta-GGAs": [{"method": "LAK", "program": "VASP 6.6.1", "values": {"volume": 31.16, "a": 12.978, "b": 13.235, "c": 13.061}, "minus_measured": {"volume": 2.33, "a": 0.324, "b": 0.345, "c": 0.336}, "volume_above_measured_percent": 8.1}, {"method": "MS2", "program": "VASP 6.6.1", "values": {"volume": 29.03, "a": 12.587, "b": 13.053, "c": 12.72}, "minus_measured": {"volume": 0.2, "a": -0.067, "b": 0.163, "c": -0.005}, "volume_above_measured_percent": 0.7}, {"method": "OFR2", "program": "VASP 6.6.1", "values": {"volume": 28.56, "a": 12.553, "b": 12.944, "c": 12.653}, "minus_measured": {"volume": -0.27, "a": -0.101, "b": 0.054, "c": -0.072}, "volume_above_measured_percent": -0.9}, {"method": "revTPSS", "program": "VASP 6.6.1", "values": {"volume": 29.09, "a": 12.62, "b": 13.023, "c": 12.742}, "minus_measured": {"volume": 0.26, "a": -0.034, "b": 0.133, "c": 0.017}, "volume_above_measured_percent": 0.9}, {"method": "r²SCAN", "program": "our DFT code", "values": {"volume": 29.5, "a": 12.71, "b": 13.05, "c": 12.805}, "minus_measured": {"volume": 0.67, "a": 0.056, "b": 0.16, "c": 0.08}, "volume_above_measured_percent": 2.3, "vCPU_hours": 1.9, "longest_run": "Our DFT code, r²SCAN single point with band energies (72 atoms, 4 k-points, bands at 39 k-points): 1.9 min on 16 vCPUs (AMD EPYC)"}, {"method": "r²SCAN", "program": "VASP 6.6.1", "values": {"volume": 29.42, "a": 12.701, "b": 13.028, "c": 12.802}, "minus_measured": {"volume": 0.59, "a": 0.047, "b": 0.138, "c": 0.077}, "volume_above_measured_percent": 2.1}, {"method": "r²SCAN+D3", "program": "our DFT code", "values": {"volume": 28.8, "a": 12.623, "b": 12.928, "c": 12.708}, "minus_measured": {"volume": -0.03, "a": -0.031, "b": 0.038, "c": -0.017}, "volume_above_measured_percent": -0.1, "vCPU_hours": 3.3, "longest_run": "Our DFT code, r²SCAN+D3 single point with band energies (72 atoms, 4 k-points, bands at 39 k-points): 5.2 min on 16 vCPUs (Intel Xeon)"}, {"method": "r²SCAN+D4", "program": "our DFT code", "values": {"volume": 29.0, "a": 12.648, "b": 12.96, "c": 12.737}, "minus_measured": {"volume": 0.17, "a": -0.006, "b": 0.07, "c": 0.012}, "volume_above_measured_percent": 0.6, "vCPU_hours": 3.2, "longest_run": "Our DFT code, r²SCAN+D4 single point with band energies (72 atoms, 4 k-points, bands at 39 k-points): 3.6 min on 16 vCPUs (Intel Xeon)"}, {"method": "r²SCAN+rVV10", "program": "our DFT code", "values": {"volume": 28.79, "a": 12.62, "b": 12.927, "c": 12.706}, "minus_measured": {"volume": -0.04, "a": -0.034, "b": 0.037, "c": -0.019}, "volume_above_measured_percent": -0.1, "vCPU_hours": 2.5, "longest_run": "Our DFT code, r²SCAN+rVV10 single point with band energies (72 atoms, 4 k-points, bands at 39 k-points): 3.7 min on 16 vCPUs (Intel Xeon)"}, {"method": "r²SCAN-L", "program": "VASP 6.6.1", "values": {"volume": 29.67, "a": 12.744, "b": 13.056, "c": 12.837}, "minus_measured": {"volume": 0.84, "a": 0.09, "b": 0.166, "c": 0.112}, "volume_above_measured_percent": 2.9}, {"method": "SCAN", "program": "VASP 6.6.1", "values": {"volume": 29.15, "a": 12.654, "b": 13.002, "c": 12.757}, "minus_measured": {"volume": 0.32, "a": 0.0, "b": 0.112, "c": 0.032}, "volume_above_measured_percent": 1.1}], "hybrid functionals": [{"method": "B3LYP", "program": "our DFT code", "values": {"volume": 31.63, "a": 12.992, "b": 13.358, "c": 13.123}, "minus_measured": {"volume": 2.8, "a": 0.338, "b": 0.468, "c": 0.398}, "volume_above_measured_percent": 9.7, "vCPU_hours": 7.2, "longest_run": "Our DFT code, r²SCAN single point with band energies (72 atoms, 4 k-points, bands at 42 k-points): 4.2 min on 16 vCPUs (Intel Xeon)"}, {"method": "HSE06", "program": "our DFT code", "values": {"volume": 29.69, "a": 12.725, "b": 13.107, "c": 12.819}, "minus_measured": {"volume": 0.86, "a": 0.071, "b": 0.217, "c": 0.094}, "volume_above_measured_percent": 3.0, "vCPU_hours": 7.9, "longest_run": "Our DFT code, r²SCAN single point with band energies (72 atoms, 4 k-points, bands at 39 k-points): 9.5 min on 16 vCPUs (AMD EPYC)"}, {"method": "HSE06+D3", "program": "our DFT code", "values": {"volume": 27.82, "a": 12.479, "b": 12.779, "c": 12.561}, "minus_measured": {"volume": -1.01, "a": -0.175, "b": -0.111, "c": -0.164}, "volume_above_measured_percent": -3.5, "vCPU_hours": 6.6, "longest_run": "Our DFT code, r²SCAN+rVV10 single point with band energies (72 atoms, 8 k-points, bands at 39 k-points): 3.8 min on 16 vCPUs (Intel Xeon)"}, {"method": "HSEsol", "program": "our DFT code", "values": {"volume": 28.33, "a": 12.522, "b": 12.913, "c": 12.613}, "minus_measured": {"volume": -0.5, "a": -0.132, "b": 0.023, "c": -0.112}, "volume_above_measured_percent": -1.7, "vCPU_hours": 29, "longest_run": "Our DFT code, HSEsol relaxation (72 atoms, 1 k-point, 7 steps): 30 min on 32 vCPUs (Intel Xeon)"}, {"method": "PBE0", "program": "our DFT code", "values": {"volume": 29.57, "a": 12.701, "b": 13.085, "c": 12.812}, "minus_measured": {"volume": 0.74, "a": 0.047, "b": 0.195, "c": 0.087}, "volume_above_measured_percent": 2.6, "vCPU_hours": 6.9, "longest_run": "Our DFT code, r²SCAN single point with band energies (72 atoms, 4 k-points, bands at 39 k-points): 4.7 min on 16 vCPUs (Intel Xeon)"}, {"method": "r²SCAN0", "program": "our DFT code", "values": {"volume": 29.2, "a": 12.678, "b": 12.99, "c": 12.766}, "minus_measured": {"volume": 0.37, "a": 0.024, "b": 0.1, "c": 0.041}, "volume_above_measured_percent": 1.3, "vCPU_hours": 7.5, "longest_run": "Our DFT code, r²SCAN single point with band energies (72 atoms, 4 k-points, bands at 39 k-points): 6.6 min on 16 vCPUs (Intel Xeon)"}, {"method": "r²SCANh", "program": "our DFT code", "values": {"volume": 29.37, "a": 12.698, "b": 13.024, "c": 12.787}, "minus_measured": {"volume": 0.54, "a": 0.044, "b": 0.134, "c": 0.062}, "volume_above_measured_percent": 1.9, "vCPU_hours": 8.2, "longest_run": "Our DFT code, r²SCAN relaxation (72 atoms, 3×3×3 k-mesh, 6 steps): 7.5 min on 16 vCPUs (Intel Xeon)"}]}, "without_a_value": [{"methods": ["HSE06 in VASP"], "why": "It gave no result. The cell is over our size limit for HSE06 in VASP, which counts its volume, electrons and k-points."}, {"methods": ["r²SCAN in ABINIT"], "why": "It gave no result. The electrons did not reach self-consistency."}]}